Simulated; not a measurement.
{"formula": "YPd3", "space_group": "Pm-3m", "property": "cell", "units": {"volume": "Å³ per atom", "a": "Å"}, "notes": ["The measured volume is a single paper's, mostly at room temperature, and other papers' can differ from it by 1 or 2%.", "A calculated cell leaves out zero-point and thermal expansion, unless its method names them.", "The starting structure is a measured one from the Crystallography Open Database, with 4 atoms in the primitive cell.", "Each ground state has the lowest of a few collinear magnetic orders, which needn't be the real crystal's.", "A method without structure_from relaxed the crystal itself. Its time sums all of its runs on this crystal, with any search of magnetic orders. A method with structure_from starts from that ground state, whose runs its time leaves out, and so does one with relaxed_again_from, which then relaxes the crystal by its own method. Runs on elements and free atoms, which many crystals share, are mostly left out too. Machines differ, so like runs' times can differ severalfold. K-points are counted before symmetry."], "measured": [{"quantity": "volume", "value": 16.83, "conditions": "at an unlisted temperature", "source": "Loebich and Raub, Journal of the Less-Common Metals 30, 47, 1973; COD 1522384"}, {"quantity": "a", "value": 4.068, "conditions": "at an unlisted temperature", "source": "Loebich and Raub, Journal of the Less-Common Metals 30, 47, 1973; COD 1522384"}], "calculated": {"learned potentials": [{"method": "MACE-MPA-0 (a learned potential that was trained on PBE), at its own relaxed structure and not DFT's", "program": "UPET 0.3.1; MACE 0.3.16; ASE 3.30", "calculation": "a look by learned potentials", "values": {"volume": 18.1}, "minus_measured": {"volume": 1.27}, "vCPU_hours": 0.21, "longest_run": "The learned potentials MACE-MPA-0, PET-MAD, PET-OMat and PET-OMATPES, relaxation in each (10 atoms): 28 s on 4 vCPUs (AMD EPYC)", "time_is_shared_with": ["PET-MAD", "PET-OMATPES", "PET-OMat"]}, {"method": "PET-MAD (a learned potential that was trained on r²SCAN), at its own relaxed structure and not DFT's", "program": "UPET 0.3.1; MACE 0.3.16; ASE 3.30", "calculation": "a look by learned potentials", "values": {"volume": 17.17}, "minus_measured": {"volume": 0.34}, "vCPU_hours": 0.21, "longest_run": "The learned potentials MACE-MPA-0, PET-MAD, PET-OMat and PET-OMATPES, relaxation in each (10 atoms): 28 s on 4 vCPUs (AMD EPYC)", "time_is_shared_with": ["PET-OMATPES", "PET-OMat", "MACE-MPA-0"]}, {"method": "PET-OMat (a learned potential that was trained on PBE), at its own relaxed structure and not DFT's", "program": "UPET 0.3.1; MACE 0.3.16; ASE 3.30", "calculation": "a look by learned potentials", "values": {"volume": 17.56}, "minus_measured": {"volume": 0.73}, "vCPU_hours": 0.21, "longest_run": "The learned potentials MACE-MPA-0, PET-MAD, PET-OMat and PET-OMATPES, relaxation in each (10 atoms): 28 s on 4 vCPUs (AMD EPYC)", "time_is_shared_with": ["PET-MAD", "PET-OMATPES", "MACE-MPA-0"]}, {"method": "PET-OMATPES (a learned potential that was trained on r²SCAN), at its own relaxed structure and not DFT's", "program": "UPET 0.3.1; MACE 0.3.16; ASE 3.30", "calculation": "a look by learned potentials", "values": {"volume": 17.23}, "minus_measured": {"volume": 0.4}, "vCPU_hours": 0.21, "longest_run": "The learned potentials MACE-MPA-0, PET-MAD, PET-OMat and PET-OMATPES, relaxation in each (10 atoms): 28 s on 4 vCPUs (AMD EPYC)", "time_is_shared_with": ["PET-MAD", "PET-OMat", "MACE-MPA-0"]}], "the local density approximation": [{"method": "LDA", "program": "our DFT code", "values": {"volume": 16.19, "a": 4.016}, "minus_measured": {"volume": -0.64, "a": -0.052}, "volume_above_measured_percent": -3.8, "magnetic_order": "none", "vCPU_hours": 0.04, "longest_run": "Our DFT code, LDA relaxation (4 atoms, 3,456 k-points, 5 steps): 12 s on 4 vCPUs (AMD EPYC)"}], "GGAs": [{"method": "BLYP", "program": "our DFT code", "values": {"volume": 18.61, "a": 4.207}, "minus_measured": {"volume": 1.78, "a": 0.139}, "volume_above_measured_percent": 10.6, "magnetic_order": "none", "vCPU_hours": 0.036, "longest_run": "Our DFT code, BLYP relaxation (4 atoms, 2,916 k-points, 4 steps): 7 s on 4 vCPUs (AMD EPYC)"}, {"method": "PBE", "program": "VASP 6.6.1", "values": {"volume": 17.59, "a": 4.128}, "minus_measured": {"volume": 0.76, "a": 0.06}, "volume_above_measured_percent": 4.5, "magnetic_order": "none"}, {"method": "PBE", "program": "our DFT code", "values": {"volume": 17.59, "a": 4.128}, "minus_measured": {"volume": 0.76, "a": 0.06}, "volume_above_measured_percent": 4.5, "magnetic_order": "none", "vCPU_hours": 0.04, "longest_run": "Our DFT code, PBE relaxation (4 atoms, 3,456 k-points, 5 steps): 9 s on 4 vCPUs (AMD EPYC)"}, {"method": "PBEsol", "program": "our DFT code", "values": {"volume": 16.69, "a": 4.057}, "minus_measured": {"volume": -0.14, "a": -0.011}, "volume_above_measured_percent": -0.8, "magnetic_order": "none", "vCPU_hours": 0.039, "longest_run": "Our DFT code, PBEsol relaxation (4 atoms, 3,456 k-points, 5 steps): 10 s on 4 vCPUs (AMD EPYC)"}, {"method": "PBEsol", "program": "VASP 6.6.1", "values": {"volume": 16.7, "a": 4.058}, "minus_measured": {"volume": -0.13, "a": -0.01}, "volume_above_measured_percent": -0.8, "magnetic_order": "none"}, {"method": "revPBE", "program": "our DFT code", "values": {"volume": 17.97, "a": 4.158}, "minus_measured": {"volume": 1.14, "a": 0.09}, "volume_above_measured_percent": 6.8, "magnetic_order": "none", "vCPU_hours": 0.038, "longest_run": "Our DFT code, revPBE relaxation (4 atoms, 2,916 k-points, 4 steps): 8 s on 4 vCPUs (AMD EPYC)"}, {"method": "RPBE", "program": "our DFT code", "values": {"volume": 18.12, "a": 4.17}, "minus_measured": {"volume": 1.29, "a": 0.102}, "volume_above_measured_percent": 7.7, "magnetic_order": "none", "vCPU_hours": 0.038, "longest_run": "Our DFT code, RPBE relaxation (4 atoms, 2,916 k-points, 4 steps): 8 s on 4 vCPUs (AMD EPYC)"}], "GGAs with dispersion forces": [{"method": "BEEF-vdW", "program": "VASP 6.6.1", "values": {"volume": 18.02, "a": 4.162}, "minus_measured": {"volume": 1.19, "a": 0.094}, "volume_above_measured_percent": 7.1, "magnetic_order": "none"}, {"method": "optB86b-vdW", "program": "VASP 6.6.1", "values": {"volume": 17.09, "a": 4.089}, "minus_measured": {"volume": 0.26, "a": 0.021}, "volume_above_measured_percent": 1.6, "magnetic_order": "none"}, {"method": "PBE+D3", "program": "our DFT code", "values": {"volume": 16.85, "a": 4.069}, "minus_measured": {"volume": 0.02, "a": 0.001}, "volume_above_measured_percent": 0.1, "magnetic_order": "none", "vCPU_hours": 0.039, "longest_run": "Our DFT code, PBE+D3 relaxation (4 atoms, 3,456 k-points, 5 steps): 9 s on 4 vCPUs (AMD EPYC)"}, {"method": "rev-vdW-DF2", "program": "VASP 6.6.1", "values": {"volume": 17.16, "a": 4.095}, "minus_measured": {"volume": 0.33, "a": 0.027}, "volume_above_measured_percent": 2.0, "magnetic_order": "none"}, {"method": "revPBE+D3", "program": "our DFT code", "values": {"volume": 16.54, "a": 4.045}, "minus_measured": {"volume": -0.29, "a": -0.023}, "volume_above_measured_percent": -1.7, "magnetic_order": "none", "vCPU_hours": 0.041, "longest_run": "Our DFT code, revPBE+D3 relaxation (4 atoms, 3,456 k-points, 5 steps): 10 s on 4 vCPUs (AMD EPYC)"}, {"method": "rVV10", "program": "VASP 6.6.1", "values": {"volume": 17.98, "a": 4.159}, "minus_measured": {"volume": 1.15, "a": 0.091}, "volume_above_measured_percent": 6.8, "magnetic_order": "none"}, {"method": "vdW-DF2", "program": "VASP 6.6.1", "values": {"volume": 19.25, "a": 4.255}, "minus_measured": {"volume": 2.42, "a": 0.187}, "volume_above_measured_percent": 14.4, "magnetic_order": "none"}, {"method": "vdW-DF3-opt2", "program": "VASP 6.6.1", "values": {"volume": 17.09, "a": 4.089}, "minus_measured": {"volume": 0.26, "a": 0.021}, "volume_above_measured_percent": 1.6, "magnetic_order": "none"}], "meta-GGAs": [{"method": "LAK", "program": "VASP 6.6.1", "values": {"volume": 18.47, "a": 4.196}, "minus_measured": {"volume": 1.64, "a": 0.128}, "volume_above_measured_percent": 9.7, "magnetic_order": "none"}, {"method": "MS2", "program": "VASP 6.6.1", "values": {"volume": 16.91, "a": 4.075}, "minus_measured": {"volume": 0.08, "a": 0.007}, "volume_above_measured_percent": 0.5, "magnetic_order": "none"}, {"method": "revTPSS", "program": "VASP 6.6.1", "values": {"volume": 16.8, "a": 4.065}, "minus_measured": {"volume": -0.03, "a": -0.003}, "volume_above_measured_percent": -0.2, "magnetic_order": "none"}, {"method": "r²SCAN", "program": "our DFT code", "values": {"volume": 17.17, "a": 4.095}, "minus_measured": {"volume": 0.34, "a": 0.027}, "volume_above_measured_percent": 2.0, "magnetic_order": "none", "vCPU_hours": 0.047, "longest_run": "Our DFT code, r²SCAN relaxation (4 atoms, 3,456 k-points, 5 steps): 13 s on 4 vCPUs (AMD EPYC)"}, {"method": "r²SCAN", "program": "VASP 6.6.1", "values": {"volume": 17.2, "a": 4.098}, "minus_measured": {"volume": 0.37, "a": 0.03}, "volume_above_measured_percent": 2.2, "magnetic_order": "none"}, {"method": "r²SCAN", "program": "ABINIT 10.8.3", "values": {"volume": 17.26, "a": 4.102}, "minus_measured": {"volume": 0.43, "a": 0.034}, "volume_above_measured_percent": 2.6, "magnetic_order": "none"}, {"method": "r²SCAN+D3", "program": "our DFT code", "values": {"volume": 16.84, "a": 4.069}, "minus_measured": {"volume": 0.01, "a": 0.001}, "volume_above_measured_percent": 0.1, "magnetic_order": "none", "vCPU_hours": 0.043, "longest_run": "Our DFT code, r²SCAN+D3 relaxation (4 atoms, 3,456 k-points, 4 steps): 9 s on 4 vCPUs (AMD EPYC)"}, {"method": "r²SCAN+D4", "program": "our DFT code", "values": {"volume": 17.02, "a": 4.083}, "minus_measured": {"volume": 0.19, "a": 0.015}, "volume_above_measured_percent": 1.1, "magnetic_order": "none", "vCPU_hours": 0.042, "longest_run": "Our DFT code, r²SCAN+D4 relaxation (4 atoms, 3,456 k-points, 4 steps): 9 s on 4 vCPUs (AMD EPYC)"}, {"method": "r²SCAN+rVV10", "program": "our DFT code", "values": {"volume": 16.92, "a": 4.076}, "minus_measured": {"volume": 0.09, "a": 0.008}, "volume_above_measured_percent": 0.6, "magnetic_order": "none", "vCPU_hours": 0.069, "longest_run": "Our DFT code, r²SCAN+rVV10 relaxation (4 atoms, 3,456 k-points, 4 steps): 8 s on 16 vCPUs (Intel Xeon)"}, {"method": "SCAN", "program": "VASP 6.6.1", "values": {"volume": 16.98, "a": 4.08}, "minus_measured": {"volume": 0.15, "a": 0.012}, "volume_above_measured_percent": 0.9, "magnetic_order": "none"}], "hybrid functionals": [{"method": "B3LYP", "program": "our DFT code", "values": {"volume": 18.1, "a": 4.168}, "minus_measured": {"volume": 1.27, "a": 0.1}, "volume_above_measured_percent": 7.5, "magnetic_order": "none", "vCPU_hours": 2.9, "longest_run": "Our DFT code, B3LYP single point (4 atoms, 500 k-points, spin-polarised): 5.9 min on 16 vCPUs (Intel Xeon)"}, {"method": "HSE06", "program": "our DFT code", "values": {"volume": 17.18, "a": 4.096}, "minus_measured": {"volume": 0.35, "a": 0.028}, "volume_above_measured_percent": 2.1, "magnetic_order": "none", "vCPU_hours": 1.2, "longest_run": "Our DFT code, HSE06 relaxation (4 atoms, 500 k-points, 4 steps): 2.0 min on 16 vCPUs (Intel Xeon)"}, {"method": "HSE06", "program": "VASP 6.6.1", "values": {"volume": 17.23, "a": 4.1}, "minus_measured": {"volume": 0.4, "a": 0.032}, "volume_above_measured_percent": 2.4, "magnetic_order": "ferromagnetic, too faint to trust"}, {"method": "HSE06+D3", "program": "our DFT code", "values": {"volume": 16.23, "a": 4.019}, "minus_measured": {"volume": -0.6, "a": -0.049}, "volume_above_measured_percent": -3.6, "magnetic_order": "none", "vCPU_hours": 0.93, "longest_run": "Our DFT code, HSE06+D3 relaxation (4 atoms, 500 k-points, 5 steps): 90 s on 16 vCPUs (Intel Xeon)"}, {"method": "HSEsol", "program": "our DFT code", "values": {"volume": 16.61, "a": 4.05}, "minus_measured": {"volume": -0.22, "a": -0.018}, "volume_above_measured_percent": -1.3, "magnetic_order": "none", "vCPU_hours": 1.1, "longest_run": "Our DFT code, HSEsol relaxation (4 atoms, 500 k-points, 5 steps): 93 s on 16 vCPUs (Intel Xeon)"}, {"method": "PBE0", "program": "our DFT code", "values": {"volume": 17.2, "a": 4.098}, "minus_measured": {"volume": 0.37, "a": 0.03}, "volume_above_measured_percent": 2.2, "magnetic_order": "none", "vCPU_hours": 2.1, "longest_run": "Our DFT code, PBE0 single point (4 atoms, 500 k-points, spin-polarised): 2.7 min on 16 vCPUs (Intel Xeon)"}, {"method": "r²SCAN0", "program": "our DFT code", "values": {"volume": 16.98, "a": 4.08}, "minus_measured": {"volume": 0.15, "a": 0.012}, "volume_above_measured_percent": 0.9, "magnetic_order": "none", "vCPU_hours": 0.86, "longest_run": "Our DFT code, r²SCAN0 single point (4 atoms, 500 k-points, spin-polarised): 61 s on 16 vCPUs (Intel Xeon)"}, {"method": "r²SCANh", "program": "our DFT code", "values": {"volume": 17.08, "a": 4.088}, "minus_measured": {"volume": 0.25, "a": 0.02}, "volume_above_measured_percent": 1.5, "magnetic_order": "none", "vCPU_hours": 1.3, "longest_run": "Our DFT code, r²SCANh relaxation (4 atoms, 500 k-points, 4 steps): 2.4 min on 16 vCPUs (Intel Xeon)"}]}, "without_a_value": [{"methods": ["AM05 in VASP"], "why": "Our set-up doesn't run it."}, {"methods": ["optB88-vdW in VASP"], "why": "Our set-up doesn't run it."}, {"methods": ["vdW-DF-cx in VASP"], "why": "It gave no result. The electrons did not reach self-consistency."}, {"methods": ["r²SCAN-L in VASP"], "why": "Our set-up doesn't run it."}, {"methods": ["OFR2 in VASP"], "why": "Our set-up doesn't run it."}]}